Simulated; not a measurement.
{"formula": "Li", "space_group": "Im-3m", "property": "stiffness", "units": {"bulk modulus": "GPa", "isotropic shear modulus": "GPa", "isotropic Young's modulus": "GPa", "elastic constant C₁₁": "GPa", "elastic constant C₁₂": "GPa", "elastic constant C₄₄": "GPa"}, "notes": ["Crystals usually soften as they warm, so a modulus that is measured at room temperature tends to lie below the true one at 0 K.", "The starting structure is a measured one from the Crystallography Open Database, with 1 atom in the primitive cell.", "A method without structure_from relaxed the crystal itself. Its time sums all of its runs on this crystal, with any search of magnetic orders. A method with structure_from starts from that ground state, whose runs its time leaves out, and so does one with relaxed_again_from, which then relaxes the crystal by its own method. Runs on elements and free atoms, which many crystals share, are mostly left out too. Machines differ, so like runs' times can differ severalfold. K-points are counted before symmetry."], "measured": [{"quantity": "bulk modulus", "value": 11.6, "source": "quoted by Dai et al., Materials, 2019"}, {"quantity": "isotropic shear modulus", "value": 4, "conditions": "a Hill average, at 25 °C, from elastic constants by nanoindentation, on grains of a polycrystal", "source": "quoted by Aspinall et al., Nature Communications, 2024"}, {"quantity": "isotropic Young's modulus", "value": 10.7, "conditions": "a Hill average, at 25 °C, from elastic constants by nanoindentation, on grains of a polycrystal", "source": "quoted by Aspinall et al., Nature Communications, 2024"}, {"quantity": "isotropic Poisson's ratio", "value": 0.381, "conditions": "by acoustic pulse-echo", "source": "Masias et al., Journal of Materials Science, 2019"}, {"quantity": "elastic constant C₁₁", "value": 13.4, "conditions": "at room temperature, on a single crystal", "source": "quoted by Yousefpour and Bhattacharya, arXiv:2612.09144, 2026"}, {"quantity": "elastic constant C₁₂", "value": 11.3, "conditions": "at room temperature, on a single crystal", "source": "quoted by Yousefpour and Bhattacharya, arXiv:2612.09144, 2026"}, {"quantity": "elastic constant C₄₄", "value": 8.82, "conditions": "at room temperature, on a single crystal", "source": "quoted by Yousefpour and Bhattacharya, arXiv:2612.09144, 2026"}], "calculated": {"learned potentials": [{"method": "PET-MAD, Reuss's bound at 300 K, on a structure that the potential relaxed and DFT didn't", "program": "the learned potential PET-MAD", "relaxed_again_from": "r²SCAN", "calculation": "quasi-harmonic phonons in a learned potential", "values": {"bulk modulus": 10.7}, "details": {"bulk modulus": "and 12.0 at 0 K without vibrations"}, "minus_measured": {"bulk modulus": -0.9}, "vCPU_hours": 0.04, "longest_run": "The learned potential PET-MAD, relaxation, and quasi-harmonic phonons in supercells (1-atom unit cell): 25 s on 4 vCPUs (AMD EPYC)"}, {"method": "PET-OMAD, Reuss's bound at 300 K, on a structure that the potential relaxed and DFT didn't", "program": "the learned potential PET-OMAD", "relaxed_again_from": "r²SCAN", "calculation": "quasi-harmonic phonons in a learned potential", "values": {"bulk modulus": 11.9}, "details": {"bulk modulus": "and 13.3 at 0 K without vibrations"}, "minus_measured": {"bulk modulus": 0.3}, "vCPU_hours": 0.03, "longest_run": "The learned potential PET-OMAD, relaxation, and quasi-harmonic phonons in supercells (1-atom unit cell): 19 s on 4 vCPUs (AMD EPYC)"}, {"method": "PET-OMat, Reuss's bound at 300 K, on a structure that the potential relaxed and DFT didn't", "program": "the learned potential PET-OMat", "relaxed_again_from": "r²SCAN", "calculation": "quasi-harmonic phonons in a learned potential", "values": {"bulk modulus": 12.0}, "details": {"bulk modulus": "and 13.1 at 0 K without vibrations"}, "minus_measured": {"bulk modulus": 0.4}, "vCPU_hours": 0.029, "longest_run": "The learned potential PET-OMat, relaxation, and quasi-harmonic phonons in supercells (1-atom unit cell): 18 s on 4 vCPUs (AMD EPYC)"}], "the local density approximation": [{"method": "LDA", "program": "our DFT code", "structure_from": "LDA", "calculation": "small strains", "qualified_as": {"elastic constant C₁₁": "from a calculation that gave no moduli", "elastic constant C₁₂": "from a calculation that gave no moduli", "elastic constant C₄₄": "from a calculation that gave no moduli"}, "values": {"elastic constant C₁₁": 15.6, "elastic constant C₁₂": 14.7, "elastic constant C₄₄": 11.3}, "vCPU_hours": 0.0089, "longest_run": "Our DFT code, LDA relaxation in a fixed cell for the elastic constants (1 atom, 28×28×28 k-mesh, 1 step): 4 s on 4 vCPUs (AMD EPYC)"}], "GGAs": [{"method": "AM05", "program": "VASP 6.6.1", "structure_from": "AM05", "calculation": "small strains", "values": {"bulk modulus": 13.3, "isotropic shear modulus": 4.35, "isotropic Young's modulus": 11.8, "isotropic Poisson's ratio": 0.353, "elastic constant C₁₁": 14.4, "elastic constant C₁₂": 12.8, "elastic constant C₄₄": 11.0}, "minus_measured": {"bulk modulus": 1.7, "isotropic shear modulus": 0.35, "isotropic Young's modulus": 1.1, "isotropic Poisson's ratio": -0.028, "elastic constant C₁₁": 1.0, "elastic constant C₁₂": 1.5, "elastic constant C₄₄": 2.2}}, {"method": "BLYP", "program": "our DFT code", "structure_from": "BLYP", "calculation": "small strains", "values": {"bulk modulus": 13.8, "isotropic shear modulus": 4.33, "isotropic Young's modulus": 11.8, "isotropic Poisson's ratio": 0.358, "elastic constant C₁₁": 14.8, "elastic constant C₁₂": 13.3, "elastic constant C₄₄": 11.2}, "minus_measured": {"bulk modulus": 2.2, "isotropic shear modulus": 0.33, "isotropic Young's modulus": 1.1, "isotropic Poisson's ratio": -0.023, "elastic constant C₁₁": 1.4, "elastic constant C₁₂": 2.0, "elastic constant C₄₄": 2.4}, "vCPU_hours": 0.0067, "longest_run": "Our DFT code, BLYP relaxation in a fixed cell for the elastic constants (1 atom, 27×27×27 k-mesh, 1 step): 3 s on 4 vCPUs (AMD EPYC)"}, {"method": "PBE", "program": "our DFT code", "structure_from": "PBE", "calculation": "small strains", "values": {"bulk modulus": 13.9, "isotropic shear modulus": 4.48, "isotropic Young's modulus": 12.1, "isotropic Poisson's ratio": 0.354, "elastic constant C₁₁": 15.0, "elastic constant C₁₂": 13.3, "elastic constant C₄₄": 11.3}, "minus_measured": {"bulk modulus": 2.3, "isotropic shear modulus": 0.48, "isotropic Young's modulus": 1.4, "isotropic Poisson's ratio": -0.027, "elastic constant C₁₁": 1.6, "elastic constant C₁₂": 2.0, "elastic constant C₄₄": 2.5}, "vCPU_hours": 0.0089, "longest_run": "Our DFT code, PBE relaxation in a fixed cell for the elastic constants (1 atom, 27×27×27 k-mesh, 1 step): 4 s on 4 vCPUs (AMD EPYC)"}, {"method": "PBEsol", "program": "our DFT code", "structure_from": "PBEsol", "calculation": "small strains", "values": {"bulk modulus": 13.7, "isotropic shear modulus": 4.45, "isotropic Young's modulus": 12.1, "isotropic Poisson's ratio": 0.353, "elastic constant C₁₁": 14.7, "elastic constant C₁₂": 13.1, "elastic constant C₄₄": 11.3}, "minus_measured": {"bulk modulus": 2.1, "isotropic shear modulus": 0.45, "isotropic Young's modulus": 1.4, "isotropic Poisson's ratio": -0.028, "elastic constant C₁₁": 1.3, "elastic constant C₁₂": 1.8, "elastic constant C₄₄": 2.5}, "vCPU_hours": 0.0067, "longest_run": "Our DFT code, PBEsol relaxation in a fixed cell for the elastic constants (1 atom, 27×27×27 k-mesh, 1 step): 3 s on 4 vCPUs (AMD EPYC)"}, {"method": "PBEsol, Reuss's bound at 300 K, on the crystal relaxed again in that", "program": "Our DFT code; the learned potential PET-OMAD; the learned potential PET-MAD; the learned potential PET-OMat", "relaxed_again_from": "r²SCAN", "calculation": "quasi-harmonic phonons", "notes": ["Learned potentials only chose its wavevectors and screened its stability."], "values": {"bulk modulus": 12.1}, "details": {"bulk modulus": "and 13.6 at 0 K without vibrations"}, "minus_measured": {"bulk modulus": 0.5}, "vCPU_hours": 0.13, "longest_run": "Our DFT code, PBEsol single point (6 atoms, 264 k-points): 3 s on 4 vCPUs (AMD EPYC)"}, {"method": "revPBE", "program": "our DFT code", "structure_from": "revPBE", "calculation": "small strains", "values": {"bulk modulus": 13.0, "isotropic shear modulus": 4.52, "isotropic Young's modulus": 12.1, "isotropic Poisson's ratio": 0.344, "elastic constant C₁₁": 14.2, "elastic constant C₁₂": 12.4, "elastic constant C₄₄": 11.0}, "minus_measured": {"bulk modulus": 1.4, "isotropic shear modulus": 0.52, "isotropic Young's modulus": 1.4, "isotropic Poisson's ratio": -0.037, "elastic constant C₁₁": 0.8, "elastic constant C₁₂": 1.1, "elastic constant C₄₄": 2.2}, "vCPU_hours": 0.0067, "longest_run": "Our DFT code, revPBE relaxation in a fixed cell for the elastic constants (1 atom, 27×27×27 k-mesh, 1 step): 3 s on 4 vCPUs (AMD EPYC)"}, {"method": "RPBE", "program": "our DFT code", "structure_from": "RPBE", "calculation": "small strains", "values": {"bulk modulus": 13.3, "isotropic shear modulus": 4.52, "isotropic Young's modulus": 12.2, "isotropic Poisson's ratio": 0.347, "elastic constant C₁₁": 14.5, "elastic constant C₁₂": 12.7, "elastic constant C₄₄": 11.1}, "minus_measured": {"bulk modulus": 1.7, "isotropic shear modulus": 0.52, "isotropic Young's modulus": 1.5, "isotropic Poisson's ratio": -0.034, "elastic constant C₁₁": 1.1, "elastic constant C₁₂": 1.4, "elastic constant C₄₄": 2.3}, "vCPU_hours": 0.0078, "longest_run": "Our DFT code, RPBE relaxation in a fixed cell for the elastic constants (1 atom, 27×27×27 k-mesh, 1 step): 4 s on 4 vCPUs (AMD EPYC)"}], "GGAs with dispersion forces": [{"method": "BEEF-vdW", "program": "VASP 6.6.1", "structure_from": "BEEF-vdW", "calculation": "small strains", "values": {"bulk modulus": 16.2, "isotropic shear modulus": 5.01, "isotropic Young's modulus": 13.6, "isotropic Poisson's ratio": 0.36, "elastic constant C₁₁": 17.6, "elastic constant C₁₂": 15.5, "elastic constant C₄₄": 12.0}, "minus_measured": {"bulk modulus": 4.6, "isotropic shear modulus": 1.01, "isotropic Young's modulus": 2.9, "isotropic Poisson's ratio": -0.021, "elastic constant C₁₁": 4.2, "elastic constant C₁₂": 4.2, "elastic constant C₄₄": 3.2}}, {"method": "optB86b-vdW", "program": "VASP 6.6.1", "structure_from": "optB86b-vdW", "calculation": "small strains", "values": {"bulk modulus": 13.5, "isotropic shear modulus": 4.45, "isotropic Young's modulus": 12.0, "isotropic Poisson's ratio": 0.351, "elastic constant C₁₁": 14.5, "elastic constant C₁₂": 12.9, "elastic constant C₄₄": 11.3}, "minus_measured": {"bulk modulus": 1.9, "isotropic shear modulus": 0.45, "isotropic Young's modulus": 1.3, "isotropic Poisson's ratio": -0.03, "elastic constant C₁₁": 1.1, "elastic constant C₁₂": 1.6, "elastic constant C₄₄": 2.5}}, {"method": "optB88-vdW", "program": "VASP 6.6.1", "structure_from": "optB88-vdW", "calculation": "small strains", "values": {"bulk modulus": 13.9, "isotropic shear modulus": 4.46, "isotropic Young's modulus": 12.1, "isotropic Poisson's ratio": 0.355, "elastic constant C₁₁": 14.9, "elastic constant C₁₂": 13.4, "elastic constant C₄₄": 11.4}, "minus_measured": {"bulk modulus": 2.3, "isotropic shear modulus": 0.46, "isotropic Young's modulus": 1.4, "isotropic Poisson's ratio": -0.026, "elastic constant C₁₁": 1.5, "elastic constant C₁₂": 2.1, "elastic constant C₄₄": 2.6}}, {"method": "PBE+D3", "program": "our DFT code", "structure_from": "PBE+D3", "calculation": "small strains", "qualified_as": {"elastic constant C₁₁": "from a calculation that gave no moduli", "elastic constant C₁₂": "from a calculation that gave no moduli", "elastic constant C₄₄": "from a calculation that gave no moduli"}, "values": {"elastic constant C₁₁": 16.2, "elastic constant C₁₂": 15.3, "elastic constant C₄₄": 11.7}, "vCPU_hours": 0.0089, "longest_run": "Our DFT code, PBE+D3 relaxation in a fixed cell for the elastic constants (1 atom, 28×28×28 k-mesh, 1 step): 4 s on 4 vCPUs (AMD EPYC)"}, {"method": "rev-vdW-DF2", "program": "VASP 6.6.1", "structure_from": "rev-vdW-DF2", "calculation": "small strains", "values": {"bulk modulus": 13.7, "isotropic shear modulus": 4.39, "isotropic Young's modulus": 11.9, "isotropic Poisson's ratio": 0.356, "elastic constant C₁₁": 14.7, "elastic constant C₁₂": 13.2, "elastic constant C₄₄": 11.3}, "minus_measured": {"bulk modulus": 2.1, "isotropic shear modulus": 0.39, "isotropic Young's modulus": 1.2, "isotropic Poisson's ratio": -0.025, "elastic constant C₁₁": 1.3, "elastic constant C₁₂": 1.9, "elastic constant C₄₄": 2.5}}, {"method": "revPBE+D3", "program": "our DFT code", "structure_from": "revPBE+D3", "calculation": "small strains", "qualified_as": {"elastic constant C₁₁": "from a calculation that gave no moduli", "elastic constant C₁₂": "from a calculation that gave no moduli", "elastic constant C₄₄": "from a calculation that gave no moduli"}, "values": {"elastic constant C₁₁": 16.2, "elastic constant C₁₂": 15.8, "elastic constant C₄₄": 11.8}, "vCPU_hours": 0.0089, "longest_run": "Our DFT code, revPBE+D3 relaxation in a fixed cell for the elastic constants (1 atom, 29×29×29 k-mesh, 1 step): 4 s on 4 vCPUs (AMD EPYC)"}, {"method": "rVV10", "program": "VASP 6.6.1", "structure_from": "rVV10", "calculation": "small strains", "values": {"bulk modulus": 14.4, "isotropic shear modulus": 4.45, "isotropic Young's modulus": 12.1, "isotropic Poisson's ratio": 0.36, "elastic constant C₁₁": 15.4, "elastic constant C₁₂": 13.9, "elastic constant C₄₄": 11.5}, "minus_measured": {"bulk modulus": 2.8, "isotropic shear modulus": 0.45, "isotropic Young's modulus": 1.4, "isotropic Poisson's ratio": -0.021, "elastic constant C₁₁": 2.0, "elastic constant C₁₂": 2.6, "elastic constant C₄₄": 2.7}}, {"method": "vdW-DF-cx", "program": "VASP 6.6.1", "structure_from": "vdW-DF-cx", "calculation": "small strains", "values": {"bulk modulus": 12.9, "isotropic shear modulus": 4.46, "isotropic Young's modulus": 12.0, "isotropic Poisson's ratio": 0.345, "elastic constant C₁₁": 14.0, "elastic constant C₁₂": 12.3, "elastic constant C₄₄": 11.0}, "minus_measured": {"bulk modulus": 1.3, "isotropic shear modulus": 0.46, "isotropic Young's modulus": 1.3, "isotropic Poisson's ratio": -0.036, "elastic constant C₁₁": 0.6, "elastic constant C₁₂": 1.0, "elastic constant C₄₄": 2.2}}, {"method": "vdW-DF2", "program": "VASP 6.6.1", "structure_from": "vdW-DF2", "calculation": "small strains", "values": {"bulk modulus": 14.6, "isotropic shear modulus": 4.31, "isotropic Young's modulus": 11.8, "isotropic Poisson's ratio": 0.366, "elastic constant C₁₁": 15.5, "elastic constant C₁₂": 14.2, "elastic constant C₄₄": 11.4}, "minus_measured": {"bulk modulus": 3.0, "isotropic shear modulus": 0.31, "isotropic Young's modulus": 1.1, "isotropic Poisson's ratio": -0.015, "elastic constant C₁₁": 2.1, "elastic constant C₁₂": 2.9, "elastic constant C₄₄": 2.6}}, {"method": "vdW-DF3-opt2", "program": "VASP 6.6.1", "structure_from": "vdW-DF3-opt2", "calculation": "small strains", "values": {"bulk modulus": 14.0, "isotropic shear modulus": 4.4, "isotropic Young's modulus": 12.0, "isotropic Poisson's ratio": 0.358, "elastic constant C₁₁": 15.0, "elastic constant C₁₂": 13.6, "elastic constant C₄₄": 11.4}, "minus_measured": {"bulk modulus": 2.4, "isotropic shear modulus": 0.4, "isotropic Young's modulus": 1.3, "isotropic Poisson's ratio": -0.023, "elastic constant C₁₁": 1.6, "elastic constant C₁₂": 2.3, "elastic constant C₄₄": 2.6}}], "meta-GGAs": [{"method": "LAK", "program": "VASP 6.6.1", "relaxed_again_from": "LAK", "calculation": "small strains", "qualified_as": {"elastic constant C₁₁": "from a calculation that gave no moduli", "elastic constant C₁₂": "from a calculation that gave no moduli", "elastic constant C₄₄": "from a calculation that gave no moduli"}, "values": {"elastic constant C₁₁": 12.9, "elastic constant C₁₂": 12.1, "elastic constant C₄₄": 11.5}, "notes_on_the_results": {"notes": ["VASP left the PAW compensation charge out of the functional (LNOAUGXC), except in each run's rough start in PBEsol."]}}, {"method": "MS2", "program": "VASP 6.6.1", "structure_from": "MS2", "calculation": "small strains", "qualified_as": {"elastic constant C₁₁": "from a calculation that gave no moduli", "elastic constant C₁₂": "from a calculation that gave no moduli", "elastic constant C₄₄": "from a calculation that gave no moduli"}, "caution": "Some of these results are doubtful; see the notes after them.", "values": {"elastic constant C₁₁": 12.3, "elastic constant C₁₂": 14.0, "elastic constant C₄₄": 9.9}, "notes_on_the_results": {"notes": ["The crystal is mechanically unstable, and has no moduli: a strain in the proportions ε₁ = ε₂ = −0.5, ε₃ = 1 lowers its energy. That strain's stiffness is so near zero that a small error could reverse this."]}}, {"method": "r²SCAN", "program": "our DFT code", "structure_from": "r²SCAN", "calculation": "small strains", "values": {"bulk modulus": 13.0, "isotropic shear modulus": 4.54, "isotropic Young's modulus": 12.2, "isotropic Poisson's ratio": 0.344, "elastic constant C₁₁": 14.3, "elastic constant C₁₂": 12.4, "elastic constant C₄₄": 11.1}, "minus_measured": {"bulk modulus": 1.4, "isotropic shear modulus": 0.54, "isotropic Young's modulus": 1.5, "isotropic Poisson's ratio": -0.037, "elastic constant C₁₁": 0.9, "elastic constant C₁₂": 1.1, "elastic constant C₄₄": 2.3}, "vCPU_hours": 0.044, "longest_run": "Our DFT code, r²SCAN relaxation in a fixed cell for the elastic constants (1 atom, 27×27×27 k-mesh, 1 step): 7 s on 16 vCPUs (AMD EPYC)"}, {"method": "r²SCAN", "program": "VASP 6.6.1", "relaxed_again_from": "r²SCAN", "calculation": "small strains", "values": {"bulk modulus": 12.9, "isotropic shear modulus": 4.49, "isotropic Young's modulus": 12.1, "isotropic Poisson's ratio": 0.344, "elastic constant C₁₁": 14.0, "elastic constant C₁₂": 12.3, "elastic constant C₄₄": 11.1}, "minus_measured": {"bulk modulus": 1.3, "isotropic shear modulus": 0.49, "isotropic Young's modulus": 1.4, "isotropic Poisson's ratio": -0.037, "elastic constant C₁₁": 0.6, "elastic constant C₁₂": 1.0, "elastic constant C₄₄": 2.3}, "notes_on_the_results": {"notes": ["VASP left the PAW compensation charge out of the functional (LNOAUGXC), except in each run's rough start in PBEsol."]}}, {"method": "r²SCAN+D3", "program": "our DFT code", "structure_from": "r²SCAN+D3", "calculation": "small strains", "values": {"bulk modulus": 13.9, "isotropic shear modulus": 4.6, "isotropic Young's modulus": 12.4, "isotropic Poisson's ratio": 0.351, "elastic constant C₁₁": 15.0, "elastic constant C₁₂": 13.3, "elastic constant C₄₄": 11.5}, "minus_measured": {"bulk modulus": 2.3, "isotropic shear modulus": 0.6, "isotropic Young's modulus": 1.7, "isotropic Poisson's ratio": -0.03, "elastic constant C₁₁": 1.6, "elastic constant C₁₂": 2.0, "elastic constant C₄₄": 2.7}, "vCPU_hours": 0.044, "longest_run": "Our DFT code, r²SCAN+D3 relaxation in a fixed cell for the elastic constants (1 atom, 27×27×27 k-mesh, 1 step): 6 s on 16 vCPUs (AMD EPYC)"}, {"method": "r²SCAN+D4", "program": "our DFT code", "structure_from": "r²SCAN+D4", "calculation": "small strains", "values": {"bulk modulus": 13.1, "isotropic shear modulus": 4.55, "isotropic Young's modulus": 12.2, "isotropic Poisson's ratio": 0.345, "elastic constant C₁₁": 14.3, "elastic constant C₁₂": 12.5, "elastic constant C₄₄": 11.1}, "minus_measured": {"bulk modulus": 1.5, "isotropic shear modulus": 0.55, "isotropic Young's modulus": 1.5, "isotropic Poisson's ratio": -0.036, "elastic constant C₁₁": 0.9, "elastic constant C₁₂": 1.2, "elastic constant C₄₄": 2.3}, "vCPU_hours": 0.05, "longest_run": "Our DFT code, r²SCAN+D4 relaxation in a fixed cell for the elastic constants (1 atom, 27×27×27 k-mesh, 1 step): 7 s on 16 vCPUs (AMD EPYC)"}, {"method": "r²SCAN+rVV10", "program": "our DFT code", "structure_from": "r²SCAN+rVV10", "calculation": "small strains", "values": {"bulk modulus": 13.1, "isotropic shear modulus": 4.55, "isotropic Young's modulus": 12.2, "isotropic Poisson's ratio": 0.344, "elastic constant C₁₁": 14.4, "elastic constant C₁₂": 12.5, "elastic constant C₄₄": 11.1}, "minus_measured": {"bulk modulus": 1.5, "isotropic shear modulus": 0.55, "isotropic Young's modulus": 1.5, "isotropic Poisson's ratio": -0.037, "elastic constant C₁₁": 1.0, "elastic constant C₁₂": 1.2, "elastic constant C₄₄": 2.3}, "vCPU_hours": 0.044, "longest_run": "Our DFT code, r²SCAN+rVV10 relaxation in a fixed cell for the elastic constants (1 atom, 27×27×27 k-mesh, 1 step): 5 s on 16 vCPUs (AMD EPYC)"}, {"method": "r²SCAN, Reuss's bound at 300 K", "program": "Our DFT code; the learned potential PET-OMAD; the learned potential PET-MAD; the learned potential PET-OMat", "structure_from": "r²SCAN", "calculation": "quasi-harmonic phonons", "notes": ["Learned potentials only chose its wavevectors and screened its stability."], "values": {"bulk modulus": 11.6}, "details": {"bulk modulus": "and 13.0 at 0 K without vibrations"}, "minus_measured": {"bulk modulus": 0.0}, "vCPU_hours": 0.26, "longest_run": "Our DFT code, r²SCAN single point (6 atoms, 264 k-points): 9 s on 4 vCPUs (AMD EPYC)"}, {"method": "SCAN", "program": "VASP 6.6.1", "relaxed_again_from": "SCAN", "calculation": "small strains", "values": {"bulk modulus": 13.2, "isotropic shear modulus": 4.08, "isotropic Young's modulus": 11.1, "isotropic Poisson's ratio": 0.36, "elastic constant C₁₁": 13.9, "elastic constant C₁₂": 12.9, "elastic constant C₄₄": 11.1}, "minus_measured": {"bulk modulus": 1.6, "isotropic shear modulus": 0.08, "isotropic Young's modulus": 0.4, "isotropic Poisson's ratio": -0.021, "elastic constant C₁₁": 0.5, "elastic constant C₁₂": 1.6, "elastic constant C₄₄": 2.3}, "notes_on_the_results": {"notes": ["VASP left the PAW compensation charge out of the functional (LNOAUGXC), except in each run's rough start in PBEsol."]}}], "hybrid functionals": [{"method": "HSE06+D3", "program": "our DFT code", "structure_from": "HSE06+D3", "calculation": "small strains in HSE06", "qualified_as": {"elastic constant C₁₁": "from a calculation that gave no moduli", "elastic constant C₁₂": "from a calculation that gave no moduli", "elastic constant C₄₄": "from a calculation that gave no moduli"}, "notes": ["Our DFT code strained the relaxed crystal in HSE06+D3. Its stresses are corrected for a coarse k-mesh by runs of r²SCAN+rVV10."], "caution": "Some of these results are doubtful; see the notes after them.", "values": {"elastic constant C₁₁": 15.2, "elastic constant C₁₂": 15.6, "elastic constant C₄₄": 10.7}, "vCPU_hours": 0.48, "longest_run": "Our DFT code, HSE06+D3 single point for the elastic constants (1 atom, 16×16×16 k-mesh): 26 s on 16 vCPUs (AMD EPYC)", "notes_on_the_results": {"notes": ["r²SCAN has next to no gap there, so that correction is rough.", "With 4,096 k-points on the coarse mesh in place of 2,744, it isn't clearly stable either."]}}]}, "without_a_value": [{"methods": ["AFQMC on the volume, on r²SCAN in our DFT code"], "why": "Our set-up doesn't run it: As it's set up here, AFQMC walks closed shells at one k-point, so it takes only an insulator without moments, and this crystal isn't one."}, {"methods": ["small strains in HSE06, on HSE06 in our DFT code"], "why": "It ran, and gave no value of this that we count. Its report says: There are no reliable elastic constants in HSE06. The stiffness against some strain depends too strongly on the k-mesh."}, {"methods": ["small strains in a hybrid, on HSEsol in our DFT code"], "why": "It ran, and gave no value of this that we count. Its report says: There are no reliable elastic constants in HSEsol. The stiffness against some strain depends too strongly on the k-mesh."}, {"methods": ["small strains in a hybrid, on PBE0 in our DFT code"], "why": "It ran, and gave no value of this that we count. Its report says: There are no reliable elastic constants in PBE0. The stiffness against some strain depends too strongly on the k-mesh."}, {"methods": ["small strains in a hybrid, on B3LYP in our DFT code"], "why": "It ran, and gave no value of this that we count. Its report says: There are no reliable elastic constants in B3LYP. The stiffness against some strain depends too strongly on the k-mesh."}, {"methods": ["small strains in a hybrid, on r²SCANh in our DFT code"], "why": "It ran, and gave no value of this that we count. Its report says: There are no reliable elastic constants in r²SCANh. The stiffness against some strain depends too strongly on the k-mesh."}, {"methods": ["small strains in a hybrid, on r²SCAN0 in our DFT code"], "why": "It ran, and gave no value of this that we count. Its report says: There are no reliable elastic constants in r²SCAN0. The stiffness against some strain depends too strongly on the k-mesh."}, {"methods": ["the RPA on the bulk modulus, on r²SCAN in our DFT code"], "why": "It ran, and gave no value of this that we count. Its report says: This result is too unsure to count as a result, since its error is over 15% of the modulus."}, {"methods": ["small strains, on revTPSS in VASP"], "why": "Our set-up doesn't run it: It has no ground state to start from."}, {"methods": ["small strains, on OFR2 in VASP"], "why": "Our set-up doesn't run it: It has no ground state to start from."}]}